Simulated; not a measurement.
{"formula": "CdSe", "space_group": "P6_3mc", "property": "stiffness", "units": {"bulk modulus": "GPa", "elastic constant C₁₁": "GPa", "elastic constant C₁₂": "GPa", "elastic constant C₁₃": "GPa", "elastic constant C₃₃": "GPa", "elastic constant C₄₄": "GPa", "elastic constant C₆₆": "GPa"}, "notes": ["Crystals usually soften as they warm, so a modulus that is measured at room temperature tends to lie below the true one at 0 K.", "The starting structure is a measured one from the Crystallography Open Database, with 4 atoms in the primitive cell.", "A method without structure_from relaxed the crystal itself. Its time sums all of its runs on this crystal, with any search of magnetic orders. A method with structure_from starts from that ground state, whose runs its time leaves out, and so does one with relaxed_again_from, which then relaxes the crystal by its own method. Runs on elements and free atoms, which many crystals share, are mostly left out too. Machines differ, so like runs' times can differ severalfold. K-points are counted before symmetry."], "measured": [{"quantity": "bulk modulus", "value": 53.4, "source": "quoted by Grünwald et al., arXiv:1201.2992, 2012"}, {"quantity": "elastic constant C₁₁", "value": 74.9, "conditions": "at room temperature, on a single crystal", "source": "quoted by Yousefpour and Bhattacharya, arXiv:2612.09144, 2026"}, {"quantity": "elastic constant C₁₂", "value": 46.1, "conditions": "at room temperature, on a single crystal", "source": "quoted by Yousefpour and Bhattacharya, arXiv:2612.09144, 2026"}, {"quantity": "elastic constant C₁₃", "value": 39.3, "conditions": "at room temperature, on a single crystal", "source": "quoted by Yousefpour and Bhattacharya, arXiv:2612.09144, 2026"}, {"quantity": "elastic constant C₃₃", "value": 84.5, "conditions": "at room temperature, on a single crystal", "source": "quoted by Yousefpour and Bhattacharya, arXiv:2612.09144, 2026"}, {"quantity": "elastic constant C₄₄", "value": 13.2, "conditions": "at room temperature, on a single crystal", "source": "quoted by Yousefpour and Bhattacharya, arXiv:2612.09144, 2026"}, {"quantity": "elastic constant C₆₆", "value": 14.3, "source": "quoted by Grünwald et al., arXiv:1201.2992, 2012"}], "calculated": {"learned potentials": [{"method": "PET-MAD, Reuss's bound at 300 K, on a structure that the potential relaxed and DFT didn't", "program": "the learned potential PET-MAD", "relaxed_again_from": "r²SCAN+rVV10", "calculation": "quasi-harmonic phonons in a learned potential", "values": {"bulk modulus": 46.4}, "details": {"bulk modulus": "and 48.1 at 0 K without vibrations"}, "minus_measured": {"bulk modulus": -7.0}, "vCPU_hours": 0.11, "longest_run": "The learned potential PET-MAD, relaxation, and quasi-harmonic phonons in supercells (4-atom unit cell): 91 s on 4 vCPUs (AMD EPYC)"}, {"method": "PET-OMAD, Reuss's bound at 300 K, on a structure that the potential relaxed and DFT didn't", "program": "the learned potential PET-OMAD", "relaxed_again_from": "r²SCAN+rVV10", "calculation": "quasi-harmonic phonons in a learned potential", "values": {"bulk modulus": 49.8}, "details": {"bulk modulus": "and 51.0 at 0 K without vibrations"}, "minus_measured": {"bulk modulus": -3.6}, "vCPU_hours": 0.086, "longest_run": "The learned potential PET-OMAD, relaxation, and quasi-harmonic phonons in supercells (4-atom unit cell): 69 s on 4 vCPUs (AMD EPYC)"}, {"method": "PET-OMat, Reuss's bound at 300 K, on a structure that the potential relaxed and DFT didn't", "program": "the learned potential PET-OMat", "relaxed_again_from": "r²SCAN+rVV10", "calculation": "quasi-harmonic phonons in a learned potential", "values": {"bulk modulus": 42.1}, "details": {"bulk modulus": "and 44.4 at 0 K without vibrations"}, "minus_measured": {"bulk modulus": -11.3}, "vCPU_hours": 0.081, "longest_run": "The learned potential PET-OMat, relaxation, and quasi-harmonic phonons in supercells (4-atom unit cell): 64 s on 4 vCPUs (AMD EPYC)"}], "the local density approximation": [{"method": "LDA", "program": "our DFT code", "structure_from": "LDA", "calculation": "small strains", "values": {"bulk modulus": 57.6, "elastic constant C₁₁": 79.9, "elastic constant C₁₂": 49.6, "elastic constant C₁₃": 42.2, "elastic constant C₃₃": 90.7, "elastic constant C₄₄": 13.6, "elastic constant C₆₆": 15.1}, "minus_measured": {"bulk modulus": 4.2, "elastic constant C₁₁": 5.0, "elastic constant C₁₂": 3.5, "elastic constant C₁₃": 2.9, "elastic constant C₃₃": 6.2, "elastic constant C₄₄": 0.4, "elastic constant C₆₆": 0.8}, "vCPU_hours": 0.69, "longest_run": "Our DFT code, LDA relaxation in a fixed cell for the elastic constants (4 atoms, 3,179 k-points, 3 steps): 56 s on 16 vCPUs (Intel Xeon)"}], "GGAs": [{"method": "AM05", "program": "VASP 6.6.1", "structure_from": "AM05", "calculation": "small strains", "values": {"bulk modulus": 49.1, "elastic constant C₁₁": 71.8, "elastic constant C₁₂": 40.7, "elastic constant C₁₃": 34.0, "elastic constant C₃₃": 80.3, "elastic constant C₄₄": 13.7, "elastic constant C₆₆": 15.5}, "minus_measured": {"bulk modulus": -4.3, "elastic constant C₁₁": -3.1, "elastic constant C₁₂": -5.4, "elastic constant C₁₃": -5.3, "elastic constant C₃₃": -4.2, "elastic constant C₄₄": 0.5, "elastic constant C₆₆": 1.2}}, {"method": "BLYP", "program": "our DFT code", "structure_from": "BLYP", "calculation": "small strains", "values": {"bulk modulus": 38.2, "elastic constant C₁₁": 59.1, "elastic constant C₁₂": 30.8, "elastic constant C₁₃": 24.2, "elastic constant C₃₃": 67.2, "elastic constant C₄₄": 12.8, "elastic constant C₆₆": 14.2}, "minus_measured": {"bulk modulus": -15.2, "elastic constant C₁₁": -15.8, "elastic constant C₁₂": -15.3, "elastic constant C₁₃": -15.1, "elastic constant C₃₃": -17.3, "elastic constant C₄₄": -0.4, "elastic constant C₆₆": -0.1}, "vCPU_hours": 1.5, "longest_run": "Our DFT code, BLYP relaxation in a fixed cell for the elastic constants (4 atoms, 2,890 k-points, 3 steps): 2.6 min on 16 vCPUs (Intel Xeon)"}, {"method": "PBE", "program": "our DFT code", "structure_from": "PBE", "calculation": "small strains", "values": {"bulk modulus": 44.6, "elastic constant C₁₁": 65.2, "elastic constant C₁₂": 37.4, "elastic constant C₁₃": 30.8, "elastic constant C₃₃": 73.3, "elastic constant C₄₄": 12.7, "elastic constant C₆₆": 13.9}, "minus_measured": {"bulk modulus": -8.8, "elastic constant C₁₁": -9.7, "elastic constant C₁₂": -8.7, "elastic constant C₁₃": -8.5, "elastic constant C₃₃": -11.2, "elastic constant C₄₄": -0.5, "elastic constant C₆₆": -0.4}, "vCPU_hours": 0.21, "longest_run": "Our DFT code, PBE relaxation in a fixed cell for the elastic constants (4 atoms, 600 k-points, 3 steps): 21 s on 16 vCPUs (AMD EPYC)"}, {"method": "PBEsol", "program": "our DFT code", "structure_from": "PBEsol", "calculation": "small strains", "values": {"bulk modulus": 51.7, "elastic constant C₁₁": 72.8, "elastic constant C₁₂": 44.3, "elastic constant C₁₃": 37.4, "elastic constant C₃₃": 82.0, "elastic constant C₄₄": 12.9, "elastic constant C₆₆": 14.3}, "minus_measured": {"bulk modulus": -1.7, "elastic constant C₁₁": -2.1, "elastic constant C₁₂": -1.8, "elastic constant C₁₃": -1.9, "elastic constant C₃₃": -2.5, "elastic constant C₄₄": -0.3, "elastic constant C₆₆": 0.0}, "vCPU_hours": 0.3, "longest_run": "Our DFT code, PBEsol relaxation in a fixed cell for the elastic constants (4 atoms, 600 k-points, 3 steps): 43 s on 16 vCPUs (Intel Xeon)"}, {"method": "PBEsol, Reuss's bound at 300 K, on the crystal relaxed again in that", "program": "Our DFT code; the learned potential PET-OMAD; the learned potential PET-MAD; the learned potential PET-OMat", "relaxed_again_from": "r²SCAN+rVV10", "calculation": "quasi-harmonic phonons", "notes": ["Learned potentials only chose its wavevectors and screened its stability."], "values": {"bulk modulus": 50.9}, "details": {"bulk modulus": "and 51.8 at 0 K without vibrations"}, "minus_measured": {"bulk modulus": -2.5}, "vCPU_hours": 143, "longest_run": "Our DFT code, PBEsol single point (24 atoms, 80 k-points): 5.4 min on 16 vCPUs (Intel Xeon)"}, {"method": "revPBE", "program": "our DFT code", "structure_from": "revPBE", "calculation": "small strains", "values": {"bulk modulus": 40.3, "elastic constant C₁₁": 60.9, "elastic constant C₁₂": 33.2, "elastic constant C₁₃": 26.7, "elastic constant C₃₃": 68.3, "elastic constant C₄₄": 12.7, "elastic constant C₆₆": 13.8}, "minus_measured": {"bulk modulus": -13.1, "elastic constant C₁₁": -14.0, "elastic constant C₁₂": -12.9, "elastic constant C₁₃": -12.6, "elastic constant C₃₃": -16.2, "elastic constant C₄₄": -0.5, "elastic constant C₆₆": -0.5}, "vCPU_hours": 0.26, "longest_run": "Our DFT code, revPBE relaxation in a fixed cell for the elastic constants (4 atoms, 600 k-points, 3 steps): 43 s on 4 vCPUs (Intel Xeon)"}, {"method": "RPBE", "program": "our DFT code", "structure_from": "RPBE", "calculation": "small strains", "values": {"bulk modulus": 39.0, "elastic constant C₁₁": 59.4, "elastic constant C₁₂": 31.9, "elastic constant C₁₃": 25.5, "elastic constant C₃₃": 66.6, "elastic constant C₄₄": 12.6, "elastic constant C₆₆": 13.8}, "minus_measured": {"bulk modulus": -14.4, "elastic constant C₁₁": -15.5, "elastic constant C₁₂": -14.2, "elastic constant C₁₃": -13.8, "elastic constant C₃₃": -17.9, "elastic constant C₄₄": -0.6, "elastic constant C₆₆": -0.5}, "vCPU_hours": 0.17, "longest_run": "Our DFT code, RPBE relaxation in a fixed cell for the elastic constants (4 atoms, 486 k-points, 3 steps): 47 s on 4 vCPUs (Intel Xeon)"}], "GGAs with dispersion forces": [{"method": "BEEF-vdW", "program": "VASP 6.6.1", "structure_from": "BEEF-vdW", "calculation": "small strains", "values": {"bulk modulus": 41.4, "elastic constant C₁₁": 60.3, "elastic constant C₁₂": 34.4, "elastic constant C₁₃": 28.4, "elastic constant C₃₃": 69.0, "elastic constant C₄₄": 11.7, "elastic constant C₆₆": 13.0}, "minus_measured": {"bulk modulus": -12.0, "elastic constant C₁₁": -14.6, "elastic constant C₁₂": -11.7, "elastic constant C₁₃": -10.9, "elastic constant C₃₃": -15.5, "elastic constant C₄₄": -1.5, "elastic constant C₆₆": -1.3}}, {"method": "optB86b-vdW", "program": "VASP 6.6.1", "structure_from": "optB86b-vdW", "calculation": "small strains", "values": {"bulk modulus": 48.9, "elastic constant C₁₁": 67.3, "elastic constant C₁₂": 42.6, "elastic constant C₁₃": 35.8, "elastic constant C₃₃": 77.2, "elastic constant C₄₄": 11.3, "elastic constant C₆₆": 12.4}, "minus_measured": {"bulk modulus": -4.5, "elastic constant C₁₁": -7.6, "elastic constant C₁₂": -3.5, "elastic constant C₁₃": -3.5, "elastic constant C₃₃": -7.3, "elastic constant C₄₄": -1.9, "elastic constant C₆₆": -1.9}}, {"method": "optB88-vdW", "program": "VASP 6.6.1", "structure_from": "optB88-vdW", "calculation": "small strains", "values": {"bulk modulus": 47.3, "elastic constant C₁₁": 65.6, "elastic constant C₁₂": 40.9, "elastic constant C₁₃": 34.1, "elastic constant C₃₃": 75.8, "elastic constant C₄₄": 11.2, "elastic constant C₆₆": 12.4}, "minus_measured": {"bulk modulus": -6.1, "elastic constant C₁₁": -9.3, "elastic constant C₁₂": -5.2, "elastic constant C₁₃": -5.2, "elastic constant C₃₃": -8.7, "elastic constant C₄₄": -2.0, "elastic constant C₆₆": -1.9}}, {"method": "PBE+D3", "program": "our DFT code", "structure_from": "PBE+D3", "calculation": "small strains", "values": {"bulk modulus": 49.9, "elastic constant C₁₁": 68.5, "elastic constant C₁₂": 43.4, "elastic constant C₁₃": 36.5, "elastic constant C₃₃": 78.9, "elastic constant C₄₄": 11.4, "elastic constant C₆₆": 12.6}, "minus_measured": {"bulk modulus": -3.5, "elastic constant C₁₁": -6.4, "elastic constant C₁₂": -2.7, "elastic constant C₁₃": -2.8, "elastic constant C₃₃": -5.6, "elastic constant C₄₄": -1.8, "elastic constant C₆₆": -1.7}, "vCPU_hours": 0.23, "longest_run": "Our DFT code, PBE+D3 relaxation in a fixed cell for the elastic constants (4 atoms, 600 k-points, 3 steps): 30 s on 16 vCPUs (Intel Xeon)"}, {"method": "rev-vdW-DF2", "program": "VASP 6.6.1", "structure_from": "rev-vdW-DF2", "calculation": "small strains", "values": {"bulk modulus": 47.9, "elastic constant C₁₁": 66.7, "elastic constant C₁₂": 41.4, "elastic constant C₁₃": 34.6, "elastic constant C₃₃": 76.5, "elastic constant C₄₄": 11.5, "elastic constant C₆₆": 12.7}, "minus_measured": {"bulk modulus": -5.5, "elastic constant C₁₁": -8.2, "elastic constant C₁₂": -4.7, "elastic constant C₁₃": -4.7, "elastic constant C₃₃": -8.0, "elastic constant C₄₄": -1.7, "elastic constant C₆₆": -1.6}}, {"method": "revPBE+D3", "program": "our DFT code", "structure_from": "revPBE+D3", "calculation": "small strains", "values": {"bulk modulus": 50.5, "elastic constant C₁₁": 66.2, "elastic constant C₁₂": 45.3, "elastic constant C₁₃": 38.2, "elastic constant C₃₃": 78.5, "elastic constant C₄₄": 10.0, "elastic constant C₆₆": 10.5}, "minus_measured": {"bulk modulus": -2.9, "elastic constant C₁₁": -8.7, "elastic constant C₁₂": -0.8, "elastic constant C₁₃": -1.1, "elastic constant C₃₃": -6.0, "elastic constant C₄₄": -3.2, "elastic constant C₆₆": -3.8}, "vCPU_hours": 0.89, "longest_run": "Our DFT code, revPBE+D3 relaxation in a fixed cell for the elastic constants (4 atoms, 600 k-points, 4 steps): 94 s on 16 vCPUs (Intel Xeon)"}, {"method": "rVV10", "program": "VASP 6.6.1", "structure_from": "rVV10", "calculation": "small strains", "values": {"bulk modulus": 46.1, "elastic constant C₁₁": 63.8, "elastic constant C₁₂": 39.8, "elastic constant C₁₃": 33.5, "elastic constant C₃₃": 73.4, "elastic constant C₄₄": 10.8, "elastic constant C₆₆": 12.0}, "minus_measured": {"bulk modulus": -7.3, "elastic constant C₁₁": -11.1, "elastic constant C₁₂": -6.3, "elastic constant C₁₃": -5.8, "elastic constant C₃₃": -11.1, "elastic constant C₄₄": -2.4, "elastic constant C₆₆": -2.3}}, {"method": "vdW-DF-cx", "program": "VASP 6.6.1", "structure_from": "vdW-DF-cx", "calculation": "small strains", "values": {"bulk modulus": 50.5, "elastic constant C₁₁": 68.8, "elastic constant C₁₂": 44.2, "elastic constant C₁₃": 37.3, "elastic constant C₃₃": 79.2, "elastic constant C₄₄": 11.3, "elastic constant C₆₆": 12.3}, "minus_measured": {"bulk modulus": -2.9, "elastic constant C₁₁": -6.1, "elastic constant C₁₂": -1.9, "elastic constant C₁₃": -2.0, "elastic constant C₃₃": -5.3, "elastic constant C₄₄": -1.9, "elastic constant C₆₆": -2.0}}, {"method": "vdW-DF2", "program": "VASP 6.6.1", "structure_from": "vdW-DF2", "calculation": "small strains", "values": {"bulk modulus": 37.6, "elastic constant C₁₁": 55.1, "elastic constant C₁₂": 31.4, "elastic constant C₁₃": 25.4, "elastic constant C₃₃": 63.8, "elastic constant C₄₄": 10.5, "elastic constant C₆₆": 11.9}, "minus_measured": {"bulk modulus": -15.8, "elastic constant C₁₁": -19.8, "elastic constant C₁₂": -14.7, "elastic constant C₁₃": -13.9, "elastic constant C₃₃": -20.7, "elastic constant C₄₄": -2.7, "elastic constant C₆₆": -2.4}}, {"method": "vdW-DF3-opt2", "program": "VASP 6.6.1", "structure_from": "vdW-DF3-opt2", "calculation": "small strains", "values": {"bulk modulus": 48.9, "elastic constant C₁₁": 67.8, "elastic constant C₁₂": 42.4, "elastic constant C₁₃": 35.6, "elastic constant C₃₃": 77.8, "elastic constant C₄₄": 11.5, "elastic constant C₆₆": 12.7}, "minus_measured": {"bulk modulus": -4.5, "elastic constant C₁₁": -7.1, "elastic constant C₁₂": -3.7, "elastic constant C₁₃": -3.7, "elastic constant C₃₃": -6.7, "elastic constant C₄₄": -1.7, "elastic constant C₆₆": -1.6}}], "meta-GGAs": [{"method": "MS2", "program": "VASP 6.6.1", "structure_from": "MS2", "calculation": "small strains", "values": {"bulk modulus": 51.1, "elastic constant C₁₁": 72.0, "elastic constant C₁₂": 43.8, "elastic constant C₁₃": 36.9, "elastic constant C₃₃": 80.7, "elastic constant C₄₄": 12.6, "elastic constant C₆₆": 14.1}, "minus_measured": {"bulk modulus": -2.3, "elastic constant C₁₁": -2.9, "elastic constant C₁₂": -2.3, "elastic constant C₁₃": -2.4, "elastic constant C₃₃": -3.8, "elastic constant C₄₄": -0.6, "elastic constant C₆₆": -0.2}}, {"method": "revTPSS", "program": "VASP 6.6.1", "structure_from": "revTPSS", "calculation": "small strains", "values": {"bulk modulus": 47.6, "elastic constant C₁₁": 66.7, "elastic constant C₁₂": 40.9, "elastic constant C₁₃": 34.9, "elastic constant C₃₃": 73.2, "elastic constant C₄₄": 11.8, "elastic constant C₆₆": 12.9}, "minus_measured": {"bulk modulus": -5.8, "elastic constant C₁₁": -8.2, "elastic constant C₁₂": -5.2, "elastic constant C₁₃": -4.4, "elastic constant C₃₃": -11.3, "elastic constant C₄₄": -1.4, "elastic constant C₆₆": -1.4}}, {"method": "r²SCAN", "program": "our DFT code", "structure_from": "r²SCAN", "calculation": "small strains", "values": {"bulk modulus": 51.3, "elastic constant C₁₁": 72.4, "elastic constant C₁₂": 43.7, "elastic constant C₁₃": 37.0, "elastic constant C₃₃": 81.3, "elastic constant C₄₄": 12.9, "elastic constant C₆₆": 14.3}, "minus_measured": {"bulk modulus": -2.1, "elastic constant C₁₁": -2.5, "elastic constant C₁₂": -2.4, "elastic constant C₁₃": -2.3, "elastic constant C₃₃": -3.2, "elastic constant C₄₄": -0.3, "elastic constant C₆₆": 0.0}, "vCPU_hours": 0.3, "longest_run": "Our DFT code, r²SCAN relaxation in a fixed cell for the elastic constants (4 atoms, 196 k-points, 3 steps): 97 s on 4 vCPUs (Intel Xeon)"}, {"method": "r²SCAN", "program": "VASP 6.6.1", "structure_from": "r²SCAN", "calculation": "small strains", "values": {"bulk modulus": 51.5, "elastic constant C₁₁": 72.6, "elastic constant C₁₂": 44.0, "elastic constant C₁₃": 37.1, "elastic constant C₃₃": 81.9, "elastic constant C₄₄": 12.9, "elastic constant C₆₆": 14.3}, "minus_measured": {"bulk modulus": -1.9, "elastic constant C₁₁": -2.3, "elastic constant C₁₂": -2.1, "elastic constant C₁₃": -2.2, "elastic constant C₃₃": -2.6, "elastic constant C₄₄": -0.3, "elastic constant C₆₆": 0.0}}, {"method": "r²SCAN+D3", "program": "our DFT code", "structure_from": "r²SCAN+D3", "calculation": "small strains", "values": {"bulk modulus": 53.6, "elastic constant C₁₁": 73.9, "elastic constant C₁₂": 46.5, "elastic constant C₁₃": 39.6, "elastic constant C₃₃": 83.2, "elastic constant C₄₄": 12.4, "elastic constant C₆₆": 13.7}, "minus_measured": {"bulk modulus": 0.2, "elastic constant C₁₁": -1.0, "elastic constant C₁₂": 0.4, "elastic constant C₁₃": 0.3, "elastic constant C₃₃": -1.3, "elastic constant C₄₄": -0.8, "elastic constant C₆₆": -0.6}, "vCPU_hours": 0.18, "longest_run": "Our DFT code, r²SCAN+D3 relaxation in a fixed cell for the elastic constants (4 atoms, 196 k-points, 3 steps): 87 s on 4 vCPUs (Intel Xeon)"}, {"method": "r²SCAN+D4", "program": "our DFT code", "structure_from": "r²SCAN+D4", "calculation": "small strains", "values": {"bulk modulus": 53.0, "elastic constant C₁₁": 73.6, "elastic constant C₁₂": 45.8, "elastic constant C₁₃": 38.8, "elastic constant C₃₃": 83.1, "elastic constant C₄₄": 12.5, "elastic constant C₆₆": 13.9}, "minus_measured": {"bulk modulus": -0.4, "elastic constant C₁₁": -1.3, "elastic constant C₁₂": -0.3, "elastic constant C₁₃": -0.5, "elastic constant C₃₃": -1.4, "elastic constant C₄₄": -0.7, "elastic constant C₆₆": -0.4}, "vCPU_hours": 0.23, "longest_run": "Our DFT code, r²SCAN+D4 relaxation in a fixed cell for the elastic constants (4 atoms, 196 k-points, 3 steps): 92 s on 4 vCPUs (Intel Xeon)"}, {"method": "r²SCAN+rVV10", "program": "our DFT code", "structure_from": "r²SCAN+rVV10", "calculation": "small strains", "values": {"bulk modulus": 53.9, "elastic constant C₁₁": 73.5, "elastic constant C₁₂": 47.0, "elastic constant C₁₃": 40.2, "elastic constant C₃₃": 83.1, "elastic constant C₄₄": 12.1, "elastic constant C₆₆": 13.3}, "minus_measured": {"bulk modulus": 0.5, "elastic constant C₁₁": -1.4, "elastic constant C₁₂": 0.9, "elastic constant C₁₃": 0.9, "elastic constant C₃₃": -1.4, "elastic constant C₄₄": -1.1, "elastic constant C₆₆": -1.0}, "vCPU_hours": 0.18, "longest_run": "Our DFT code, r²SCAN+rVV10 relaxation in a fixed cell for the elastic constants (4 atoms, 196 k-points, 2 steps): 42 s on 4 vCPUs (Intel Xeon)"}, {"method": "r²SCAN+rVV10, Reuss's bound at 300 K", "program": "Our DFT code; the learned potential PET-OMAD; the learned potential PET-MAD; the learned potential PET-OMat", "structure_from": "r²SCAN+rVV10", "calculation": "quasi-harmonic phonons", "notes": ["Learned potentials only chose its wavevectors and screened its stability."], "caution": "Some of these results are doubtful; see the notes after them.", "values": {"bulk modulus": 53.1}, "details": {"bulk modulus": "and 53.9 at 0 K without vibrations"}, "minus_measured": {"bulk modulus": -0.3}, "vCPU_hours": 282, "longest_run": "Our DFT code, r²SCAN+rVV10 single point (24 atoms, 48 k-points): 11 min on 16 vCPUs (Intel Xeon)", "notes_on_the_results": {"notes": ["At 100 K these wavevectors give 0.3, which may be far off, since they stand poorly for the lowest modes."]}}, {"method": "SCAN", "program": "VASP 6.6.1", "structure_from": "SCAN", "calculation": "small strains", "values": {"bulk modulus": 52.3, "elastic constant C₁₁": 72.9, "elastic constant C₁₂": 44.3, "elastic constant C₁₃": 38.6, "elastic constant C₃₃": 81.6, "elastic constant C₄₄": 13.3, "elastic constant C₆₆": 14.3}, "minus_measured": {"bulk modulus": -1.1, "elastic constant C₁₁": -2.0, "elastic constant C₁₂": -1.8, "elastic constant C₁₃": -0.7, "elastic constant C₃₃": -2.9, "elastic constant C₄₄": 0.1, "elastic constant C₆₆": 0.0}}], "hybrid functionals": [{"method": "B3LYP", "program": "our DFT code", "structure_from": "B3LYP", "calculation": "small strains in a hybrid", "notes": ["Our DFT code strained the relaxed crystal in B3LYP. Its stresses are corrected for a coarse k-mesh by runs of r²SCAN."], "values": {"bulk modulus": 44.3, "elastic constant C₁₁": 67.8, "elastic constant C₁₂": 35.6, "elastic constant C₁₃": 28.9, "elastic constant C₃₃": 76.1, "elastic constant C₄₄": 14.4, "elastic constant C₆₆": 16.1}, "minus_measured": {"bulk modulus": -9.1, "elastic constant C₁₁": -7.1, "elastic constant C₁₂": -10.5, "elastic constant C₁₃": -10.4, "elastic constant C₃₃": -8.4, "elastic constant C₄₄": 1.2, "elastic constant C₆₆": 1.8}, "vCPU_hours": 0.83, "longest_run": "Our DFT code, r²SCAN relaxation in a fixed cell for the elastic constants (4 atoms, 600 k-points, 3 steps): 42 s on 16 vCPUs (AMD EPYC)"}, {"method": "HSE06", "program": "our DFT code", "structure_from": "HSE06", "calculation": "small strains in HSE06", "notes": ["Our DFT code strained the relaxed crystal in HSE06. Its stresses are corrected for a coarse k-mesh by runs of r²SCAN."], "values": {"bulk modulus": 50.1, "elastic constant C₁₁": 73.1, "elastic constant C₁₂": 41.7, "elastic constant C₁₃": 35.0, "elastic constant C₃₃": 81.2, "elastic constant C₄₄": 14.1, "elastic constant C₆₆": 15.7}, "minus_measured": {"bulk modulus": -3.3, "elastic constant C₁₁": -1.8, "elastic constant C₁₂": -4.4, "elastic constant C₁₃": -4.3, "elastic constant C₃₃": -3.3, "elastic constant C₄₄": 0.9, "elastic constant C₆₆": 1.4}, "vCPU_hours": 0.85, "longest_run": "Our DFT code, r²SCAN relaxation in a fixed cell for the elastic constants (4 atoms, 196 k-points, 3 steps): 88 s on 4 vCPUs (Intel Xeon)"}, {"method": "HSE06+D3", "program": "our DFT code", "structure_from": "HSE06+D3", "calculation": "small strains in HSE06", "notes": ["Our DFT code strained the relaxed crystal in HSE06+D3. Its stresses are corrected for a coarse k-mesh by runs of r²SCAN+rVV10."], "values": {"bulk modulus": 56.5, "elastic constant C₁₁": 77.2, "elastic constant C₁₂": 49.2, "elastic constant C₁₃": 41.8, "elastic constant C₃₃": 88.4, "elastic constant C₄₄": 12.7, "elastic constant C₆₆": 14.0}, "minus_measured": {"bulk modulus": 3.1, "elastic constant C₁₁": 2.3, "elastic constant C₁₂": 3.1, "elastic constant C₁₃": 2.5, "elastic constant C₃₃": 3.9, "elastic constant C₄₄": -0.5, "elastic constant C₆₆": -0.3}, "vCPU_hours": 1.3, "longest_run": "Our DFT code, HSE06+D3 relaxation in a fixed cell for the elastic constants (4 atoms, 75 k-points, 2 steps): 65 s on 16 vCPUs (Intel Xeon)"}, {"method": "HSEsol", "program": "our DFT code", "structure_from": "HSEsol", "calculation": "small strains in a hybrid", "notes": ["Our DFT code strained the relaxed crystal in HSEsol. Its stresses are corrected for a coarse k-mesh by runs of r²SCAN."], "values": {"bulk modulus": 55.1, "elastic constant C₁₁": 78.7, "elastic constant C₁₂": 46.4, "elastic constant C₁₃": 39.6, "elastic constant C₃₃": 87.7, "elastic constant C₄₄": 14.3, "elastic constant C₆₆": 16.2}, "minus_measured": {"bulk modulus": 1.7, "elastic constant C₁₁": 3.8, "elastic constant C₁₂": 0.3, "elastic constant C₁₃": 0.3, "elastic constant C₃₃": 3.2, "elastic constant C₄₄": 1.1, "elastic constant C₆₆": 1.9}, "vCPU_hours": 1.0, "longest_run": "Our DFT code, HSEsol relaxation in a fixed cell for the elastic constants (4 atoms, 75 k-points, 2 steps): 73 s on 16 vCPUs (AMD EPYC)"}, {"method": "PBE0", "program": "our DFT code", "structure_from": "PBE0", "calculation": "small strains in a hybrid", "notes": ["Our DFT code strained the relaxed crystal in PBE0. Its stresses are corrected for a coarse k-mesh by runs of r²SCAN."], "values": {"bulk modulus": 50.6, "elastic constant C₁₁": 73.7, "elastic constant C₁₂": 42.1, "elastic constant C₁₃": 35.4, "elastic constant C₃₃": 82.0, "elastic constant C₄₄": 14.2, "elastic constant C₆₆": 15.8}, "minus_measured": {"bulk modulus": -2.8, "elastic constant C₁₁": -1.2, "elastic constant C₁₂": -4.0, "elastic constant C₁₃": -3.9, "elastic constant C₃₃": -2.5, "elastic constant C₄₄": 1.0, "elastic constant C₆₆": 1.5}, "vCPU_hours": 0.83, "longest_run": "Our DFT code, PBE0 relaxation in a fixed cell for the elastic constants (4 atoms, 75 k-points, 2 steps): 72 s on 16 vCPUs (AMD EPYC)"}, {"method": "r²SCAN0", "program": "our DFT code", "structure_from": "r²SCAN0", "calculation": "small strains in a hybrid", "notes": ["Our DFT code strained the relaxed crystal in r²SCAN0. Its stresses are corrected for a coarse k-mesh by runs of r²SCAN."], "values": {"bulk modulus": 54.4, "elastic constant C₁₁": 77.4, "elastic constant C₁₂": 46.0, "elastic constant C₁₃": 39.2, "elastic constant C₃₃": 86.2, "elastic constant C₄₄": 14.1, "elastic constant C₆₆": 15.7}, "minus_measured": {"bulk modulus": 1.0, "elastic constant C₁₁": 2.5, "elastic constant C₁₂": -0.1, "elastic constant C₁₃": -0.1, "elastic constant C₃₃": 1.7, "elastic constant C₄₄": 0.9, "elastic constant C₆₆": 1.4}, "vCPU_hours": 1.3, "longest_run": "Our DFT code, r²SCAN0 relaxation in a fixed cell for the elastic constants (4 atoms, 75 k-points, 2 steps): 1.8 min on 16 vCPUs (AMD EPYC)"}, {"method": "r²SCANh", "program": "our DFT code", "structure_from": "r²SCANh", "calculation": "small strains in a hybrid", "notes": ["Our DFT code strained the relaxed crystal in r²SCANh. Its stresses are corrected for a coarse k-mesh by runs of r²SCAN."], "values": {"bulk modulus": 52.6, "elastic constant C₁₁": 74.1, "elastic constant C₁₂": 44.9, "elastic constant C₁₃": 38.0, "elastic constant C₃₃": 83.7, "elastic constant C₄₄": 13.3, "elastic constant C₆₆": 14.6}, "minus_measured": {"bulk modulus": -0.8, "elastic constant C₁₁": -0.8, "elastic constant C₁₂": -1.2, "elastic constant C₁₃": -1.3, "elastic constant C₃₃": -0.8, "elastic constant C₄₄": 0.1, "elastic constant C₆₆": 0.3}, "vCPU_hours": 0.67, "longest_run": "Our DFT code, r²SCANh relaxation in a fixed cell for the elastic constants (4 atoms, 75 k-points, 1 step): 42 s on 16 vCPUs (AMD EPYC)"}], "the RPA": [{"method": "RPA", "program": "VASP 6.6.1; our DFT code", "structure_from": "r²SCAN+rVV10", "calculation": "the RPA on the bulk modulus", "uncertainty_of_the_calculation": {"bulk modulus": 3.8}, "values": {"bulk modulus": 54.4}, "minus_measured": {"bulk modulus": 1.0}}], "quantum Monte Carlo and coupled clusters": [{"method": "AFQMC, under hydrostatic pressure", "program": "Our DFT code; VASP 6.6.1", "structure_from": "r²SCAN+rVV10", "calculation": "AFQMC on the volume", "qualified_as": {"bulk modulus": "in a supercell of 12 atoms, carried to the infinite crystal by the RPA"}, "uncertainty_of_the_calculation": {"bulk modulus": 5.0}, "notes": ["Our DFT code calculated the energy by auxiliary-field quantum Monte Carlo (AFQMC) at 25.71, 28.42 and 31.40 Å³ per atom, in a supercell of 12 atoms at one k-point, with a basis made from PBEsol's orbitals. VASP carried it to the infinite crystal by the random-phase approximation (RPA) on Hartree–Fock orbitals. The cell's shape changes as it does under a slight pressure in r²SCAN+rVV10. At each volume, r²SCAN+rVV10 relaxed the atoms."], "values": {"bulk modulus": 58.7}, "minus_measured": {"bulk modulus": 5.3}}]}, "without_a_value": [{"methods": ["small strains, on LAK in VASP"], "why": "It ran, and gave no value of this that we count. Its report says: Stiffness: no reliable result. Two cells with opposite strains lie on average 0.11 meV per atom lower than they would if their stress were linear in the strain, so the stresses give no reliable elastic constants. That happens where the atoms are about to shift off their places, and any strain of that kind tips them."}, {"methods": ["small strains, on OFR2 in VASP"], "why": "It ran, and gave no value of this that we count. Its report says: Stiffness: no reliable result. Two cells with opposite strains lie on average 0.08 meV per atom lower than they would if their stress were linear in the strain, so the stresses give no reliable elastic constants. That happens where the atoms are about to shift off their places, and any strain of that kind tips them."}]}